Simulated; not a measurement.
{"formula": "CePO4", "space_group": "P2_1/c", "property": "formation and cohesive energy", "units": {"formation energy": "eV per atom"}, "notes": ["A measured enthalpy of formation is usually for about 298 K, and from the elements in their standard states. It includes zero-point motion and the heat that the compound and its elements take up from 0 K, which a calculated formation energy leaves out.", "The measured volume is a single paper's, mostly at room temperature, and other papers' can differ from it by 1 or 2%.", "The starting structure is a measured one from the Crystallography Open Database, with 24 atoms in the primitive cell.", "The ground states with a U are in r²SCAN+U (U = 1 eV on Ce).", "Each ground state has the lowest of a few collinear magnetic orders, which needn't be the real crystal's.", "A method without structure_from relaxed the crystal itself. Its time sums all of its runs on this crystal, with any search of magnetic orders. A method with structure_from starts from that ground state, whose runs its time leaves out, and so does one with relaxed_again_from, which then relaxes the crystal by its own method. Runs on elements and free atoms, which many crystals share, are mostly left out too. Machines differ, so like runs' times can differ severalfold. K-points are counted before symmetry."], "measured": [{"quantity": "enthalpy of formation", "value": -3.392, "conditions": "give or take 0.016, at 298 K, by high-temperature drop solution calorimetry, taken here to be of the form with space group P2_1/c", "source": "Shelyug et al., Frontiers in Chemistry, 2018", "remark": "Measured enthalpies take phosphorus as white or red, and white lies well above the black form that is calculated."}], "calculated": {"the local density approximation": [{"method": "LDA", "program": "our DFT code", "notes": ["The ground state's runs didn't search the filling of the open d or f shell, so a state of lower energy, perhaps with a gap, may have been missed.", "Its PAW files were made for PBE, and in tests two programs' LDA formation energies typically differed by 0.01 eV per atom, and by 0.02 in oxides."], "values": {"formation energy": -3.227}, "minus_measured": {"formation energy": 0.165}, "volume_above_measured_percent": -4.4, "magnetic_order": "ferromagnetic", "vCPU_hours": 7.0, "longest_run": "Our DFT code, LDA single point (48 atoms, 168 k-points, spin-polarised): 4.7 min on 16 vCPUs (AMD EPYC)"}], "GGAs": [{"method": "BLYP", "program": "our DFT code", "values": {"formation energy": -2.996}, "minus_measured": {"formation energy": 0.396}, "volume_above_measured_percent": 7.1, "magnetic_order": "ferromagnetic, undecided", "vCPU_hours": 6.3, "longest_run": "Our DFT code, BLYP relaxation (24 atoms, 60 k-points, spin-polarised, 12 steps): 3.6 min on 16 vCPUs (AMD EPYC)"}, {"method": "PBE", "program": "our DFT code", "values": {"formation energy": -2.915}, "minus_measured": {"formation energy": 0.477}, "volume_above_measured_percent": 3.6, "magnetic_order": "ferromagnetic, undecided", "vCPU_hours": 5.3, "longest_run": "Our DFT code, PBE single point (24 atoms, 36 k-points, spin-polarised, light settings): 2.0 min on 4 vCPUs (AMD EPYC)"}, {"method": "PBEsol", "program": "our DFT code", "notes": ["The ground state's runs didn't search the filling of the open d or f shell, so a state of lower energy, perhaps with a gap, may have been missed."], "values": {"formation energy": -2.97}, "minus_measured": {"formation energy": 0.422}, "volume_above_measured_percent": -0.8, "magnetic_order": "ferromagnetic, undecided", "vCPU_hours": 7.0, "longest_run": "Our DFT code, PBEsol single point with band energies (24 atoms, 300 k-points, bands at 5 k-points, spin-polarised): 3.1 min on 16 vCPUs (Intel Xeon)"}, {"method": "revPBE", "program": "our DFT code", "values": {"formation energy": -2.767}, "minus_measured": {"formation energy": 0.625}, "volume_above_measured_percent": 6.5, "magnetic_order": "ferromagnetic, undecided", "vCPU_hours": 7.4, "longest_run": "Our DFT code, revPBE single point (48 atoms, 63 k-points, spin-polarised): 4.4 min on 16 vCPUs (Intel Xeon)"}, {"method": "RPBE", "program": "our DFT code", "values": {"formation energy": -2.761}, "minus_measured": {"formation energy": 0.631}, "volume_above_measured_percent": 7.5, "magnetic_order": "ferromagnetic, undecided", "vCPU_hours": 7.0, "longest_run": "Our DFT code, RPBE single point (24 atoms, 126 k-points, spin-polarised): 3.4 min on 16 vCPUs (Intel Xeon)"}], "GGAs with dispersion forces": [{"method": "optB86b-vdW", "program": "VASP 6.6.1", "values": {"formation energy": -3.068}, "minus_measured": {"formation energy": 0.324}, "volume_above_measured_percent": 0.6, "magnetic_order": "ferromagnetic, undecided"}, {"method": "optB88-vdW", "program": "VASP 6.6.1", "values": {"formation energy": -3.143}, "minus_measured": {"formation energy": 0.249}, "volume_above_measured_percent": 1.6, "magnetic_order": "ferromagnetic, undecided"}, {"method": "PBE+D3", "program": "our DFT code", "values": {"formation energy": -2.963}, "minus_measured": {"formation energy": 0.429}, "volume_above_measured_percent": 1.0, "magnetic_order": "ferromagnetic, undecided", "vCPU_hours": 6.0, "longest_run": "Our DFT code, PBE+D3 relaxation (24 atoms, 60 k-points, spin-polarised, 8 steps): 2.6 min on 16 vCPUs (Intel Xeon)"}, {"method": "rev-vdW-DF2", "program": "VASP 6.6.1", "values": {"formation energy": -3.055}, "minus_measured": {"formation energy": 0.337}, "volume_above_measured_percent": 0.8, "magnetic_order": "ferromagnetic, undecided"}, {"method": "revPBE+D3", "program": "our DFT code", "values": {"formation energy": -2.866}, "minus_measured": {"formation energy": 0.526}, "volume_above_measured_percent": 1.1, "magnetic_order": "ferromagnetic, undecided", "vCPU_hours": 7.8, "longest_run": "Our DFT code, revPBE+D3 single point (48 atoms, 72 k-points, spin-polarised): 6.0 min on 16 vCPUs (AMD EPYC)"}, {"method": "rVV10", "program": "VASP 6.6.1", "values": {"formation energy": -3.086}, "minus_measured": {"formation energy": 0.306}, "volume_above_measured_percent": 3.3, "magnetic_order": "ferromagnetic, undecided"}, {"method": "vdW-DF-cx", "program": "VASP 6.6.1", "notes": ["The ground state's runs didn't search the filling of the open d or f shell, so a state of lower energy, perhaps with a gap, may have been missed."], "values": {"formation energy": -3.005}, "minus_measured": {"formation energy": 0.387}, "volume_above_measured_percent": -0.4, "magnetic_order": "ferromagnetic, undecided"}, {"method": "vdW-DF3-opt2", "program": "VASP 6.6.1", "values": {"formation energy": -3.088}, "minus_measured": {"formation energy": 0.304}, "volume_above_measured_percent": 0.3, "magnetic_order": "ferromagnetic, undecided"}], "meta-GGAs": [{"method": "LAK", "program": "VASP 6.6.1", "values": {"formation energy": -3.315}, "minus_measured": {"formation energy": 0.077}, "volume_above_measured_percent": 2.9, "magnetic_order": "ferromagnetic, undecided", "notes_on_the_results": {"notes": ["Its formation energy is from fcc Ce (space group Fm-3m, antiferromagnetic in LAK), black P (space group Cmce; measured enthalpies usually start from red P or else from white P, which lies higher) and O₂ molecules."]}}, {"method": "MS2", "program": "VASP 6.6.1", "values": {"formation energy": -3.075}, "minus_measured": {"formation energy": 0.317}, "volume_above_measured_percent": 0.0, "magnetic_order": "ferromagnetic, undecided"}, {"method": "revTPSS", "program": "VASP 6.6.1", "notes": ["In our tests this functional took one or more elements, which it isn't run on, to energies that seem too low by over 0.1 eV per atom. A compound could do the same."], "values": {"formation energy": -2.956}, "minus_measured": {"formation energy": 0.436}, "volume_above_measured_percent": 0.9, "magnetic_order": "ferromagnetic, undecided"}, {"method": "r²SCAN", "program": "our DFT code", "values": {"formation energy": -3.246}, "minus_measured": {"formation energy": 0.146}, "volume_above_measured_percent": 0.9, "magnetic_order": "ferromagnetic, undecided", "vCPU_hours": 21, "longest_run": "Our DFT code, r²SCAN single point (24 atoms, 126 k-points, spin-polarised): 17 min on 16 vCPUs (Intel Xeon)"}, {"method": "r²SCAN+D3", "program": "our DFT code", "values": {"formation energy": -3.272}, "minus_measured": {"formation energy": 0.12}, "volume_above_measured_percent": -0.2, "magnetic_order": "ferromagnetic, undecided", "vCPU_hours": 89, "longest_run": "Our DFT code, r²SCAN+D3 relaxation (48 atoms, 72 k-points, spin-polarised, 6 steps): 57 min on 32 vCPUs (Intel Xeon)"}, {"method": "r²SCAN+D4", "program": "our DFT code", "values": {"formation energy": -3.291}, "minus_measured": {"formation energy": 0.101}, "volume_above_measured_percent": 0.0, "magnetic_order": "ferromagnetic, undecided", "vCPU_hours": 15, "longest_run": "Our DFT code, r²SCAN+D4 relaxation (24 atoms, 60 k-points, spin-polarised, 7 steps): 9.1 min on 16 vCPUs (Intel Xeon)"}, {"method": "r²SCAN+rVV10", "program": "our DFT code", "values": {"formation energy": -3.289}, "minus_measured": {"formation energy": 0.103}, "volume_above_measured_percent": -0.3, "magnetic_order": "ferromagnetic, undecided", "vCPU_hours": 42, "longest_run": "Our DFT code, r²SCAN+rVV10 single point (48 atoms, 72 k-points, spin-polarised): 26 min on 32 vCPUs (Intel Xeon)"}, {"method": "SCAN", "program": "VASP 6.6.1", "values": {"formation energy": -3.269}, "minus_measured": {"formation energy": 0.123}, "volume_above_measured_percent": 0.2, "magnetic_order": "antiferromagnetic, undecided"}], "functionals with a Hubbard U": [{"method": "r²SCAN+U", "program": "our DFT code", "is_fitted_to_such_measurements": true, "notes": ["The reference energies of O₂, F₂, Cl₂ and each metal with a U, and most values of U, were fitted to measured formation enthalpies, which may have included this crystal's."], "values": {"formation energy": -3.373}, "minus_measured": {"formation energy": 0.019}, "volume_above_measured_percent": 1.1, "magnetic_order": "ferromagnetic, undecided", "vCPU_hours": 6.4, "longest_run": "Our DFT code, r²SCAN+U search for the lowest filling of the orbitals (24 atoms, 8 k-points, spin-polarised, light settings): 4.6 min on 4 vCPUs (AMD EPYC)", "notes_on_the_results": {"notes": ["Its formation energy is from Ce's fitted energy, black P (space group Cmce; measured enthalpies usually start from red P or else from white P, which lies higher) and O₂'s fitted energy."]}}], "hybrid functionals": [{"method": "B3LYP", "program": "our DFT code", "notes": ["Elemental Ce has several states of the f electrons in B3LYP, and we haven't checked that the lowest is found. So a formation energy is less sure than usual."], "values": {"formation energy": -3.262}, "minus_measured": {"formation energy": 0.13}, "volume_above_measured_percent": 4.1, "magnetic_order": "ferromagnetic, undecided", "vCPU_hours": 155, "longest_run": "Our DFT code, B3LYP relaxation (48 atoms, 12 k-points, spin-polarised, 8 steps): 2.5 h on 32 vCPUs (Intel Xeon)", "notes_on_the_results": {"notes": ["Its formation energy is from double hcp Ce (space group P6_3/mmc, ferromagnetic in the lowest state that our search found in B3LYP; B3LYP puts this form 18 meV per atom lower than fcc Ce), black P (space group Cmce; measured enthalpies usually start from red P or else from white P, which lies higher) and O₂ molecules."]}}, {"method": "HSE06", "program": "our DFT code", "notes": ["Elemental Ce has several states of the f electrons in HSE06, and we haven't checked that the lowest is found. So a formation energy is less sure than usual."], "values": {"formation energy": -3.18}, "minus_measured": {"formation energy": 0.212}, "volume_above_measured_percent": 1.1, "magnetic_order": "ferromagnetic, undecided", "vCPU_hours": 127, "longest_run": "Our DFT code, HSE06 relaxation (48 atoms, 12 k-points, spin-polarised, 6 steps): 83 min on 32 vCPUs (Intel Xeon)", "notes_on_the_results": {"notes": ["Its formation energy is from distorted fcc Ce (space group I4/mmm, ferromagnetic in the lowest state that our search found in HSE06), black P (space group Cmce; measured enthalpies usually start from red P or else from white P, which lies higher) and O₂ molecules."]}}, {"method": "HSE06+D3", "program": "our DFT code", "notes": ["Elemental Ce has several states of the f electrons in HSE06+D3, and we haven't checked that the lowest is found. So a formation energy is less sure than usual."], "values": {"formation energy": -3.251}, "minus_measured": {"formation energy": 0.141}, "volume_above_measured_percent": -1.7, "magnetic_order": "ferromagnetic", "vCPU_hours": 385, "longest_run": "Our DFT code, HSE06+D3 relaxation (48 atoms, 12 k-points, spin-polarised, 7 steps): 7.9 h on 32 vCPUs (Intel Xeon)", "notes_on_the_results": {"notes": ["Its formation energy is from distorted fcc Ce (space group I4/mmm, ferromagnetic in the lowest state that our search found in HSE06+D3), black P (space group Cmce; measured enthalpies usually start from red P or else from white P, which lies higher) and O₂ molecules."]}}, {"method": "HSEsol", "program": "our DFT code", "notes": ["Elemental Ce has several states of the f electrons in HSEsol, and we haven't checked that the lowest is found. So a formation energy is less sure than usual."], "values": {"formation energy": -3.269}, "minus_measured": {"formation energy": 0.123}, "volume_above_measured_percent": -1.8, "magnetic_order": "ferromagnetic, undecided", "vCPU_hours": 144, "longest_run": "Our DFT code, HSEsol relaxation (48 atoms, 12 k-points, spin-polarised, 7 steps): 1.9 h on 32 vCPUs (Intel Xeon)", "notes_on_the_results": {"notes": ["Its formation energy is from fcc Ce (space group Fm-3m, ferromagnetic in the lowest state that our search found in HSEsol), black P (space group Cmce; measured enthalpies usually start from red P or else from white P, which lies higher) and O₂ molecules."]}}, {"method": "PBE0", "program": "our DFT code", "notes": ["Elemental Ce has several states of the f electrons in PBE0, and we haven't checked that the lowest is found. So a formation energy is less sure than usual."], "values": {"formation energy": -3.199}, "minus_measured": {"formation energy": 0.193}, "volume_above_measured_percent": 1.0, "magnetic_order": "ferromagnetic, undecided", "vCPU_hours": 146, "longest_run": "Our DFT code, PBE0 relaxation (48 atoms, 12 k-points, spin-polarised, 6 steps): 2.1 h on 32 vCPUs (Intel Xeon)", "notes_on_the_results": {"notes": ["Its formation energy is from double hcp Ce (space group P6_3/mmc, ferromagnetic in the lowest state that our search found in PBE0; PBE0 puts this form 16 meV per atom lower than fcc Ce), black P (space group Cmce; measured enthalpies usually start from red P or else from white P, which lies higher) and O₂ molecules."]}}, {"method": "r²SCAN0", "program": "our DFT code", "notes": ["Elemental Ce has several states of the f electrons in r²SCAN0, and we haven't checked that the lowest is found. So a formation energy is less sure than usual."], "values": {"formation energy": -3.396}, "minus_measured": {"formation energy": -0.004}, "volume_above_measured_percent": -0.3, "magnetic_order": "ferromagnetic, undecided", "vCPU_hours": 131, "longest_run": "Our DFT code, r²SCAN0 relaxation (48 atoms, 12 k-points, spin-polarised, 6 steps): 1.8 h on 32 vCPUs (Intel Xeon)", "notes_on_the_results": {"notes": ["Its formation energy is from distorted fcc Ce (space group I4/mmm, ferromagnetic in the lowest state that our search found in r²SCAN0), black P (space group Cmce; measured enthalpies usually start from red P or else from white P, which lies higher) and O₂ molecules."]}}, {"method": "r²SCANh", "program": "our DFT code", "notes": ["Elemental Ce has several states of the f electrons in r²SCANh, and we haven't checked that the lowest is found. So a formation energy is less sure than usual."], "values": {"formation energy": -3.334}, "minus_measured": {"formation energy": 0.058}, "volume_above_measured_percent": 0.4, "magnetic_order": "ferromagnetic, undecided", "vCPU_hours": 93, "longest_run": "Our DFT code, r²SCANh relaxation (48 atoms, 12 k-points, spin-polarised, 5 steps): 56 min on 32 vCPUs (Intel Xeon)", "notes_on_the_results": {"notes": ["Its formation energy is from double hcp Ce (space group P6_3/mmc, ferrimagnetic in the lowest state that our search found in r²SCANh; r²SCANh puts this form 228 meV per atom lower than fcc Ce), black P (space group Cmce; measured enthalpies usually start from red P or else from white P, which lies higher) and O₂ molecules."]}}]}, "without_a_value": [{"methods": ["AM05 in VASP"], "why": "It ran, and gave no value of this that we count. Its report says: Elemental O couldn't be calculated in AM05, so there is no formation energy."}, {"methods": ["vdW-DF2 in VASP", "r²SCAN in VASP"], "why": "It gave no result. The electrons settled in another state when the bands were calculated."}, {"methods": ["OFR2 in VASP"], "why": "Our set-up doesn't run it."}], "notes_on_the_results": {"notes_on_several_methods": [{"methods": ["LDA", "BLYP", "PBE", "PBEsol", "revPBE", "RPBE", "optB86b-vdW", "optB88-vdW", "PBE+D3", "rev-vdW-DF2", "revPBE+D3", "rVV10", "vdW-DF-cx", "vdW-DF3-opt2", "MS2", "revTPSS", "r²SCAN", "r²SCAN+D3", "r²SCAN+D4", "r²SCAN+rVV10", "SCAN"], "note": "Its formation energy is from fcc Ce (space group Fm-3m), black P (space group Cmce; measured enthalpies usually start from red P or else from white P, which lies higher) and O₂ molecules."}]}}